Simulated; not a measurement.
{"formula": "Pt", "space_group": "Fm-3m", "property": "sound and Debye temperature", "units": {"longitudinal speed of sound": "km/s", "transverse speed of sound": "km/s", "Debye temperature": "K"}, "notes": ["The starting structure is a measured one from the Crystallography Open Database, with 1 atom in the primitive cell.", "Each ground state has the lowest of a few collinear magnetic orders, which needn't be the real crystal's.", "A method without structure_from relaxed the crystal itself. Its time sums all of its runs on this crystal, with any search of magnetic orders. A method with structure_from starts from that ground state, whose runs its time leaves out, and so does one with relaxed_again_from, which then relaxes the crystal by its own method. Runs on elements and free atoms, which many crystals share, are mostly left out too. Machines differ, so like runs' times can differ severalfold. K-points are counted before symmetry."], "measured": [{"quantity": "longitudinal speed of sound", "value": 4.08, "source": "quoted by Marsh, LASL Shock Hugoniot Data, 1980"}, {"quantity": "transverse speed of sound", "value": 1.67, "conditions": "at 298 K", "source": "quoted by Sanditov, Physics of the Solid State, 2022"}, {"quantity": "Debye temperature", "value": 235, "conditions": "from the heat capacity", "source": "assessed by Furukawa et al., Journal of Physical and Chemical Reference Data, 1974"}], "calculated": {"the local density approximation": [{"method": "LDA, from the elastic constants", "program": "our DFT code", "structure_from": "LDA", "calculation": "Christoffel's equation for sound", "values": {"longitudinal speed of sound": 4.25, "transverse speed of sound": 1.74, "Debye temperature": 239}, "minus_measured": {"longitudinal speed of sound": 0.17, "transverse speed of sound": 0.07, "Debye temperature": 4}, "vCPU_hours": 0.018, "longest_run": "Our DFT code, LDA relaxation in a fixed cell for the elastic constants (1 atom, 30×30×30 k-mesh, 1 step): 9 s on 4 vCPUs (AMD EPYC)"}], "GGAs": [{"method": "AM05, from the elastic constants", "program": "VASP 6.6.1", "structure_from": "AM05", "calculation": "Christoffel's equation for sound", "values": {"longitudinal speed of sound": 4.17, "transverse speed of sound": 1.74, "Debye temperature": 238}, "minus_measured": {"longitudinal speed of sound": 0.09, "transverse speed of sound": 0.07, "Debye temperature": 3}}, {"method": "BLYP, from the elastic constants", "program": "our DFT code", "structure_from": "BLYP", "calculation": "Christoffel's equation for sound", "values": {"longitudinal speed of sound": 3.51, "transverse speed of sound": 1.25, "Debye temperature": 165}, "minus_measured": {"longitudinal speed of sound": -0.57, "transverse speed of sound": -0.42, "Debye temperature": -70}, "vCPU_hours": 0.018, "longest_run": "Our DFT code, BLYP relaxation in a fixed cell for the elastic constants (1 atom, 28×28×28 k-mesh, 1 step): 10 s on 4 vCPUs (Intel Xeon)"}, {"method": "PBE, from the elastic constants", "program": "our DFT code", "structure_from": "PBE", "calculation": "Christoffel's equation for sound", "values": {"longitudinal speed of sound": 3.91, "transverse speed of sound": 1.58, "Debye temperature": 212}, "minus_measured": {"longitudinal speed of sound": -0.17, "transverse speed of sound": -0.09, "Debye temperature": -23}, "vCPU_hours": 0.014, "longest_run": "Our DFT code, PBE relaxation in a fixed cell for the elastic constants (1 atom, 29×29×29 k-mesh, 1 step): 7 s on 4 vCPUs (AMD EPYC)"}, {"method": "PBEsol, from the elastic constants", "program": "our DFT code", "structure_from": "PBEsol", "calculation": "Christoffel's equation for sound", "values": {"longitudinal speed of sound": 4.16, "transverse speed of sound": 1.71, "Debye temperature": 233}, "minus_measured": {"longitudinal speed of sound": 0.08, "transverse speed of sound": 0.04, "Debye temperature": -2}, "vCPU_hours": 0.019, "longest_run": "Our DFT code, PBEsol relaxation in a fixed cell for the elastic constants (1 atom, 29×29×29 k-mesh, 1 step): 10 s on 4 vCPUs (Intel Xeon)"}, {"method": "revPBE, from the elastic constants", "program": "our DFT code", "structure_from": "revPBE", "calculation": "Christoffel's equation for sound", "values": {"longitudinal speed of sound": 3.83, "transverse speed of sound": 1.54, "Debye temperature": 206}, "minus_measured": {"longitudinal speed of sound": -0.25, "transverse speed of sound": -0.13, "Debye temperature": -29}, "vCPU_hours": 0.013, "longest_run": "Our DFT code, revPBE relaxation in a fixed cell for the elastic constants (1 atom, 29×29×29 k-mesh, 1 step): 6 s on 4 vCPUs (AMD EPYC)"}, {"method": "RPBE, from the elastic constants", "program": "our DFT code", "structure_from": "RPBE", "calculation": "Christoffel's equation for sound", "values": {"longitudinal speed of sound": 3.79, "transverse speed of sound": 1.52, "Debye temperature": 204}, "minus_measured": {"longitudinal speed of sound": -0.29, "transverse speed of sound": -0.15, "Debye temperature": -31}, "vCPU_hours": 0.016, "longest_run": "Our DFT code, RPBE relaxation in a fixed cell for the elastic constants (1 atom, 29×29×29 k-mesh, 1 step): 8 s on 4 vCPUs (AMD EPYC)"}], "GGAs with dispersion forces": [{"method": "BEEF-vdW, from the elastic constants", "program": "VASP 6.6.1", "structure_from": "BEEF-vdW", "calculation": "Christoffel's equation for sound", "magnetic_order_of_its_ground_state": "ferromagnetic, undecided", "values": {"longitudinal speed of sound": 3.72, "transverse speed of sound": 1.53, "Debye temperature": 204}, "minus_measured": {"longitudinal speed of sound": -0.36, "transverse speed of sound": -0.14, "Debye temperature": -31}}, {"method": "optB86b-vdW, from the elastic constants", "program": "VASP 6.6.1", "structure_from": "optB86b-vdW", "calculation": "Christoffel's equation for sound", "values": {"longitudinal speed of sound": 4.02, "transverse speed of sound": 1.63, "Debye temperature": 220}, "minus_measured": {"longitudinal speed of sound": -0.06, "transverse speed of sound": -0.04, "Debye temperature": -15}}, {"method": "optB88-vdW, from the elastic constants", "program": "VASP 6.6.1", "structure_from": "optB88-vdW", "calculation": "Christoffel's equation for sound", "values": {"longitudinal speed of sound": 3.87, "transverse speed of sound": 1.51, "Debye temperature": 203}, "minus_measured": {"longitudinal speed of sound": -0.21, "transverse speed of sound": -0.16, "Debye temperature": -32}}, {"method": "PBE+D3, from the elastic constants", "program": "our DFT code", "structure_from": "PBE+D3", "calculation": "Christoffel's equation for sound", "values": {"longitudinal speed of sound": 4.1, "transverse speed of sound": 1.71, "Debye temperature": 232}, "minus_measured": {"longitudinal speed of sound": 0.02, "transverse speed of sound": 0.04, "Debye temperature": -3}, "vCPU_hours": 0.017, "longest_run": "Our DFT code, PBE+D3 relaxation in a fixed cell for the elastic constants (1 atom, 29×29×29 k-mesh, 1 step): 9 s on 4 vCPUs (AMD EPYC)"}, {"method": "rev-vdW-DF2, from the elastic constants", "program": "VASP 6.6.1", "structure_from": "rev-vdW-DF2", "calculation": "Christoffel's equation for sound", "values": {"longitudinal speed of sound": 4.0, "transverse speed of sound": 1.61, "Debye temperature": 218}, "minus_measured": {"longitudinal speed of sound": -0.08, "transverse speed of sound": -0.06, "Debye temperature": -17}}, {"method": "revPBE+D3, from the elastic constants", "program": "our DFT code", "structure_from": "revPBE+D3", "calculation": "Christoffel's equation for sound", "values": {"longitudinal speed of sound": 4.2, "transverse speed of sound": 1.79, "Debye temperature": 244}, "minus_measured": {"longitudinal speed of sound": 0.12, "transverse speed of sound": 0.12, "Debye temperature": 9}, "vCPU_hours": 0.013, "longest_run": "Our DFT code, revPBE+D3 relaxation in a fixed cell for the elastic constants (1 atom, 29×29×29 k-mesh, 1 step): 6 s on 4 vCPUs (AMD EPYC)"}, {"method": "rVV10, from the elastic constants", "program": "VASP 6.6.1", "structure_from": "rVV10", "calculation": "Christoffel's equation for sound", "values": {"longitudinal speed of sound": 3.8, "transverse speed of sound": 1.51, "Debye temperature": 201}, "minus_measured": {"longitudinal speed of sound": -0.28, "transverse speed of sound": -0.16, "Debye temperature": -34}}, {"method": "vdW-DF-cx, from the elastic constants", "program": "VASP 6.6.1", "structure_from": "vdW-DF-cx", "calculation": "Christoffel's equation for sound", "values": {"longitudinal speed of sound": 4.12, "transverse speed of sound": 1.69, "Debye temperature": 229}, "minus_measured": {"longitudinal speed of sound": 0.04, "transverse speed of sound": 0.02, "Debye temperature": -6}}, {"method": "vdW-DF2, from the elastic constants", "program": "VASP 6.6.1", "structure_from": "vdW-DF2", "calculation": "Christoffel's equation for sound", "values": {"longitudinal speed of sound": 3.32, "transverse speed of sound": 1.17, "Debye temperature": 152}, "minus_measured": {"longitudinal speed of sound": -0.76, "transverse speed of sound": -0.5, "Debye temperature": -83}}, {"method": "vdW-DF3-opt2, from the elastic constants", "program": "VASP 6.6.1", "structure_from": "vdW-DF3-opt2", "calculation": "Christoffel's equation for sound", "values": {"longitudinal speed of sound": 4.02, "transverse speed of sound": 1.62, "Debye temperature": 220}, "minus_measured": {"longitudinal speed of sound": -0.06, "transverse speed of sound": -0.05, "Debye temperature": -15}}], "meta-GGAs": [{"method": "LAK, from the elastic constants", "program": "VASP 6.6.1", "structure_from": "LAK", "calculation": "Christoffel's equation for sound", "magnetic_order_of_its_ground_state": "ferromagnetic", "values": {"longitudinal speed of sound": 3.89, "transverse speed of sound": 1.89, "Debye temperature": 250}, "minus_measured": {"longitudinal speed of sound": -0.19, "transverse speed of sound": 0.22, "Debye temperature": 15}}, {"method": "MS2, from the elastic constants", "program": "VASP 6.6.1", "structure_from": "MS2", "calculation": "Christoffel's equation for sound", "values": {"longitudinal speed of sound": 4.16, "transverse speed of sound": 1.65, "Debye temperature": 226}, "minus_measured": {"longitudinal speed of sound": 0.08, "transverse speed of sound": -0.02, "Debye temperature": -9}}, {"method": "OFR2, from the elastic constants", "program": "VASP 6.6.1", "structure_from": "OFR2", "calculation": "Christoffel's equation for sound", "values": {"longitudinal speed of sound": 4.07, "transverse speed of sound": 1.6, "Debye temperature": 218}, "minus_measured": {"longitudinal speed of sound": -0.01, "transverse speed of sound": -0.07, "Debye temperature": -17}}, {"method": "revTPSS, from the elastic constants", "program": "VASP 6.6.1", "structure_from": "revTPSS", "calculation": "Christoffel's equation for sound", "values": {"longitudinal speed of sound": 4.18, "transverse speed of sound": 1.73, "Debye temperature": 236}, "minus_measured": {"longitudinal speed of sound": 0.1, "transverse speed of sound": 0.06, "Debye temperature": 1}}, {"method": "r²SCAN+D3, from the elastic constants", "program": "our DFT code", "structure_from": "r²SCAN+D3", "calculation": "Christoffel's equation for sound", "values": {"longitudinal speed of sound": 4.09, "transverse speed of sound": 1.61, "Debye temperature": 219}, "minus_measured": {"longitudinal speed of sound": 0.01, "transverse speed of sound": -0.06, "Debye temperature": -16}, "vCPU_hours": 0.12, "longest_run": "Our DFT code, r²SCAN+D3 relaxation in a fixed cell for the elastic constants (1 atom, 29×29×29 k-mesh, 1 step): 22 s on 16 vCPUs (Intel Xeon)"}, {"method": "r²SCAN+D4, from the elastic constants", "program": "our DFT code", "structure_from": "r²SCAN+D4", "calculation": "Christoffel's equation for sound", "values": {"longitudinal speed of sound": 4.06, "transverse speed of sound": 1.58, "Debye temperature": 215}, "minus_measured": {"longitudinal speed of sound": -0.02, "transverse speed of sound": -0.09, "Debye temperature": -20}, "vCPU_hours": 0.11, "longest_run": "Our DFT code, r²SCAN+D4 relaxation in a fixed cell for the elastic constants (1 atom, 29×29×29 k-mesh, 1 step): 14 s on 16 vCPUs (AMD EPYC)"}, {"method": "r²SCAN+rVV10, from the elastic constants", "program": "our DFT code", "structure_from": "r²SCAN+rVV10", "calculation": "Christoffel's equation for sound", "values": {"longitudinal speed of sound": 4.1, "transverse speed of sound": 1.61, "Debye temperature": 219}, "minus_measured": {"longitudinal speed of sound": 0.02, "transverse speed of sound": -0.06, "Debye temperature": -16}, "vCPU_hours": 0.11, "longest_run": "Our DFT code, r²SCAN+rVV10 relaxation in a fixed cell for the elastic constants (1 atom, 29×29×29 k-mesh, 1 step): 13 s on 16 vCPUs (Intel Xeon)"}, {"method": "r²SCAN, from the elastic constants", "program": "our DFT code", "structure_from": "r²SCAN", "calculation": "Christoffel's equation for sound", "values": {"longitudinal speed of sound": 4.0, "transverse speed of sound": 1.54, "Debye temperature": 210}, "minus_measured": {"longitudinal speed of sound": -0.08, "transverse speed of sound": -0.13, "Debye temperature": -25}, "vCPU_hours": 0.12, "longest_run": "Our DFT code, r²SCAN relaxation in a fixed cell for the elastic constants (1 atom, 29×29×29 k-mesh, 1 step): 14 s on 16 vCPUs (AMD EPYC)"}, {"method": "r²SCAN, from the elastic constants", "program": "VASP 6.6.1", "structure_from": "r²SCAN", "calculation": "Christoffel's equation for sound", "values": {"longitudinal speed of sound": 3.99, "transverse speed of sound": 1.53, "Debye temperature": 209}, "minus_measured": {"longitudinal speed of sound": -0.09, "transverse speed of sound": -0.14, "Debye temperature": -26}}]}, "without_a_value": [{"methods": ["small strains in HSE06, on HSE06 in our DFT code"], "why": "It ran, and gave no value of this that we count. Its report says: There are no reliable elastic constants in HSE06. A strained cell lies 0.9 meV per atom higher than it would if its stress were linear in the strain, so the stresses give no reliable elastic constants. That can happen where a strain lets an open shell's orbitals or spins settle into another state, or where the crystal is near an instability."}, {"methods": ["small strains in HSE06, on HSE06+D3 in our DFT code"], "why": "It ran, and gave no value of this that we count. Its report says: There are no reliable elastic constants in HSE06+D3. A strained cell lies 1.5 meV per atom higher than it would if its stress were linear in the strain, so the stresses give no reliable elastic constants. That can happen where a strain lets an open shell's orbitals or spins settle into another state, or where the crystal is near an instability."}, {"methods": ["small strains in a hybrid, on HSEsol in our DFT code"], "why": "It ran, and gave no value of this that we count. Its report says: There are no reliable elastic constants in HSEsol. A strained cell lies 1.4 meV per atom higher than it would if its stress were linear in the strain, so the stresses give no reliable elastic constants. That can happen where a strain lets an open shell's orbitals or spins settle into another state, or where the crystal is near an instability."}, {"methods": ["small strains in a hybrid, on PBE0 in our DFT code"], "why": "It ran, and gave no value of this that we count. Its report says: There are no reliable elastic constants in PBE0. A strained cell lies 1.3 meV per atom higher than it would if its stress were linear in the strain, so the stresses give no reliable elastic constants. That can happen where a strain lets an open shell's orbitals or spins settle into another state, or where the crystal is near an instability."}, {"methods": ["small strains in a hybrid, on B3LYP in our DFT code"], "why": "It ran, and gave no value of this that we count. Its report says: There are no reliable elastic constants in B3LYP. A cell's moments in r²SCAN differ between the two k-meshes, so it can't correct for the coarse k-mesh."}, {"methods": ["small strains in a hybrid, on r²SCANh in our DFT code"], "why": "It ran, and gave no value of this that we count. Its report says: There are no reliable elastic constants in r²SCANh. A strained cell lies 1.6 meV per atom higher than it would if its stress were linear in the strain, so the stresses give no reliable elastic constants. That can happen where a strain lets an open shell's orbitals or spins settle into another state, or where the crystal is near an instability."}, {"methods": ["small strains in a hybrid, on r²SCAN0 in our DFT code"], "why": "Our set-up doesn't run it: It has no ground state to start from. The electrons lost their state as the crystal relaxed in r²SCAN0."}, {"methods": ["Christoffel's equation for sound, on SCAN in VASP"], "why": "It ran, and gave no value of this that we count. Its report says: Sound, from the elastic constants by VASP's SCAN: not settled. A strained cell lies 0.9 meV per atom lower than it would if its stress were linear in the strain, so the stresses give no reliable elastic constants. That can happen where a strain lets an open shell's orbitals or spins settle into another state, or where the crystal is near an instability."}]}